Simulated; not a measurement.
{"formula": "WC", "space_group": "P-6m2", "property": "formation and cohesive energy", "units": {"formation energy": "eV per atom", "cohesive energy": "eV per atom"}, "notes": ["A measured enthalpy of formation is usually for about 298 K, and from the elements in their standard states. It includes zero-point motion and the heat that the compound and its elements take up from 0 K, which a calculated formation energy leaves out.", "The measured volume is a single paper's, mostly at room temperature, and other papers' can differ from it by 1 or 2%.", "The starting structure is a measured one from the Crystallography Open Database, with 2 atoms in the primitive cell.", "A method without structure_from relaxed the crystal itself. Its time sums all of its runs on this crystal, with any search of magnetic orders. A method with structure_from starts from that ground state, whose runs its time leaves out, and so does one with relaxed_again_from, which then relaxes the crystal by its own method. Runs on elements and free atoms, which many crystals share, are mostly left out too. Machines differ, so like runs' times can differ severalfold. K-points are counted before symmetry."], "measured": [{"quantity": "enthalpy of formation", "value": -0.208, "conditions": "at 298 K, by combustion calorimetry, taken here to be of the form with space group P-6m2", "source": "Mah, Report of Investigations 6337, 1963"}, {"quantity": "cohesive energy", "value": 8.33, "conditions": "as an enthalpy, which we made from the first enthalpy of formation above and the elements' measured enthalpies of atomisation at 298 K", "source": "for the elements, McBride et al., NASA Glenn Coefficients for Calculating Thermodynamic Properties of Individual Species, 2002; Cox et al., CODATA Key Values for Thermodynamics, 1989", "remark": "Vibrations, and the free atoms' spin–orbit coupling, usually put such a value below the cohesive energy that is calculated without them, most of all with light or with heavy elements."}], "calculated": {"learned potentials": [{"method": "MACE-MPA-0 (a learned potential that was trained on PBE), at its own relaxed structure and not DFT's", "program": "UPET 0.3.1; MACE 0.3.16; ASE 3.30", "values": {"formation energy": -0.047}, "minus_measured": {"formation energy": 0.161}, "vCPU_hours": 0.27, "longest_run": "The learned potentials MACE-MPA-0, PET-MAD, PET-OMat and PET-OMATPES, relaxation in each (26 atoms): 38 s on 4 vCPUs (AMD EPYC)", "time_is_shared_with": ["PET-MAD", "PET-OMATPES", "PET-OMat"]}, {"method": "PET-MAD (a learned potential that was trained on r²SCAN), at its own relaxed structure and not DFT's", "program": "UPET 0.3.1; MACE 0.3.16; ASE 3.30", "values": {"formation energy": -0.176}, "minus_measured": {"formation energy": 0.032}, "vCPU_hours": 0.27, "longest_run": "The learned potentials MACE-MPA-0, PET-MAD, PET-OMat and PET-OMATPES, relaxation in each (26 atoms): 38 s on 4 vCPUs (AMD EPYC)", "time_is_shared_with": ["PET-OMATPES", "PET-OMat", "MACE-MPA-0"]}, {"method": "PET-OMat (a learned potential that was trained on PBE), at its own relaxed structure and not DFT's", "program": "UPET 0.3.1; MACE 0.3.16; ASE 3.30", "values": {"formation energy": -0.127}, "minus_measured": {"formation energy": 0.081}, "vCPU_hours": 0.27, "longest_run": "The learned potentials MACE-MPA-0, PET-MAD, PET-OMat and PET-OMATPES, relaxation in each (26 atoms): 38 s on 4 vCPUs (AMD EPYC)", "time_is_shared_with": ["PET-MAD", "PET-OMATPES", "MACE-MPA-0"]}, {"method": "PET-OMATPES (a learned potential that was trained on r²SCAN), at its own relaxed structure and not DFT's", "program": "UPET 0.3.1; MACE 0.3.16; ASE 3.30", "values": {"formation energy": -0.167}, "minus_measured": {"formation energy": 0.041}, "vCPU_hours": 0.27, "longest_run": "The learned potentials MACE-MPA-0, PET-MAD, PET-OMat and PET-OMATPES, relaxation in each (26 atoms): 38 s on 4 vCPUs (AMD EPYC)", "time_is_shared_with": ["PET-MAD", "PET-OMat", "MACE-MPA-0"]}], "the local density approximation": [{"method": "LDA", "program": "our DFT code", "notes": ["Its PAW files were made for PBE, and in tests two programs' LDA formation energies typically differed by 0.01 eV per atom, and by 0.02 in oxides."], "values": {"formation energy": -0.254}, "minus_measured": {"formation energy": -0.046}, "volume_above_measured_percent": -2.4, "vCPU_hours": 0.12, "longest_run": "Our DFT code, LDA relaxation (2 atoms, 12,696 k-points, 4 steps): 54 s on 4 vCPUs (Intel Xeon)"}], "GGAs": [{"method": "BLYP", "program": "our DFT code", "values": {"formation energy": -0.048}, "minus_measured": {"formation energy": 0.16}, "volume_above_measured_percent": 4.9, "vCPU_hours": 0.098, "longest_run": "Our DFT code, BLYP relaxation (2 atoms, 5,202 k-points, 6 steps): 46 s on 4 vCPUs (Intel Xeon)"}, {"method": "PBE", "program": "VASP 6.6.1", "values": {"formation energy": -0.14}, "minus_measured": {"formation energy": 0.068}, "volume_above_measured_percent": 1.4}, {"method": "PBE", "program": "our DFT code", "values": {"formation energy": -0.145}, "minus_measured": {"formation energy": 0.063}, "volume_above_measured_percent": 1.4, "vCPU_hours": 0.09, "longest_run": "Our DFT code, PBE relaxation (2 atoms, 5,202 k-points, 5 steps): 37 s on 4 vCPUs (Intel Xeon)"}, {"method": "PBEsol", "program": "our DFT code", "values": {"formation energy": -0.236}, "minus_measured": {"formation energy": -0.028}, "volume_above_measured_percent": -0.9, "vCPU_hours": 0.1, "longest_run": "Our DFT code, PBEsol relaxation (2 atoms, 5,202 k-points, 6 steps): 36 s on 4 vCPUs (Intel Xeon)"}, {"method": "PBEsol", "program": "VASP 6.6.1", "values": {"formation energy": -0.232}, "minus_measured": {"formation energy": -0.024}, "volume_above_measured_percent": -0.8}, {"method": "revPBE", "program": "our DFT code", "values": {"formation energy": -0.112}, "minus_measured": {"formation energy": 0.096}, "volume_above_measured_percent": 2.3, "vCPU_hours": 0.15, "longest_run": "Our DFT code, revPBE relaxation (2 atoms, 23×23×23 k-mesh, 4 steps): 55 s on 4 vCPUs (Intel Xeon)"}, {"method": "RPBE", "program": "our DFT code", "values": {"formation energy": -0.102}, "minus_measured": {"formation energy": 0.106}, "volume_above_measured_percent": 2.6, "vCPU_hours": 0.11, "longest_run": "Our DFT code, RPBE relaxation (2 atoms, 23×23×23 k-mesh, 4 steps): 43 s on 4 vCPUs (Intel Xeon)"}], "GGAs with dispersion forces": [{"method": "BEEF-vdW", "program": "VASP 6.6.1", "values": {"formation energy": -0.12}, "minus_measured": {"formation energy": 0.088}, "volume_above_measured_percent": 1.4}, {"method": "optB86b-vdW", "program": "VASP 6.6.1", "values": {"formation energy": -0.226}, "minus_measured": {"formation energy": -0.018}, "volume_above_measured_percent": 0.6}, {"method": "optB88-vdW", "program": "VASP 6.6.1", "values": {"formation energy": -0.189}, "minus_measured": {"formation energy": 0.019}, "volume_above_measured_percent": 1.8}, {"method": "PBE+D3", "program": "our DFT code", "values": {"formation energy": -0.189}, "minus_measured": {"formation energy": 0.019}, "volume_above_measured_percent": -0.5, "vCPU_hours": 0.18, "longest_run": "Our DFT code, PBE+D3 relaxation (2 atoms, 23×23×23 k-mesh, 4 steps): 71 s on 4 vCPUs (Intel Xeon)"}, {"method": "rev-vdW-DF2", "program": "VASP 6.6.1", "values": {"formation energy": -0.219}, "minus_measured": {"formation energy": -0.011}, "volume_above_measured_percent": 0.6}, {"method": "revPBE+D3", "program": "our DFT code", "values": {"formation energy": -0.21}, "minus_measured": {"formation energy": -0.002}, "volume_above_measured_percent": -1.3, "vCPU_hours": 0.14, "longest_run": "Our DFT code, revPBE+D3 relaxation (2 atoms, 23×23×23 k-mesh, 4 steps): 50 s on 4 vCPUs (Intel Xeon)"}, {"method": "rVV10", "program": "VASP 6.6.1", "values": {"formation energy": -0.059}, "minus_measured": {"formation energy": 0.149}, "volume_above_measured_percent": 3.6}, {"method": "vdW-DF-cx", "program": "VASP 6.6.1", "values": {"formation energy": -0.258}, "minus_measured": {"formation energy": -0.05}, "volume_above_measured_percent": -0.2}, {"method": "vdW-DF2", "program": "VASP 6.6.1", "values": {"formation energy": 0.015}, "minus_measured": {"formation energy": 0.223}, "volume_above_measured_percent": 7.1}, {"method": "vdW-DF3-opt2", "program": "VASP 6.6.1", "values": {"formation energy": -0.226}, "minus_measured": {"formation energy": -0.018}, "volume_above_measured_percent": 0.4}, {"method": "BEEF-vdW, with its ensemble's spread", "program": "VASP 6.6.1", "relaxed_again_from": "r²SCAN", "uncertainty_of_the_calculation": {"formation energy": 0.16}, "values": {"formation energy": -0.12}, "minus_measured": {"formation energy": 0.088}}], "meta-GGAs": [{"method": "LAK", "program": "VASP 6.6.1", "values": {"formation energy": -0.07}, "minus_measured": {"formation energy": 0.138}, "volume_above_measured_percent": 1.8}, {"method": "MS2", "program": "VASP 6.6.1", "values": {"formation energy": -0.098}, "minus_measured": {"formation energy": 0.11}, "volume_above_measured_percent": -0.7}, {"method": "OFR2", "program": "VASP 6.6.1", "notes": ["In our tests this functional took one or more elements, which it isn't run on, to energies that seem too low by over 0.1 eV per atom. A compound could do the same."], "values": {"formation energy": -0.23}, "minus_measured": {"formation energy": -0.022}, "volume_above_measured_percent": 0.2}, {"method": "revTPSS", "program": "VASP 6.6.1", "notes": ["In our tests this functional took one or more elements, which it isn't run on, to energies that seem too low by over 0.1 eV per atom. A compound could do the same."], "values": {"formation energy": -0.232}, "minus_measured": {"formation energy": -0.024}, "volume_above_measured_percent": -0.5}, {"method": "r²SCAN", "program": "our DFT code", "values": {"formation energy": -0.177, "cohesive energy": 7.97}, "minus_measured": {"formation energy": 0.031, "cohesive energy": -0.36}, "volume_above_measured_percent": 0.4, "vCPU_hours": 0.086, "longest_run": "Our DFT code, r²SCAN relaxation (2 atoms, 5,202 k-points, 6 steps): 23 s on 4 vCPUs (Intel Xeon)"}, {"method": "r²SCAN", "program": "VASP 6.6.1", "values": {"formation energy": -0.173, "cohesive energy": 7.97}, "minus_measured": {"formation energy": 0.035, "cohesive energy": -0.36}, "volume_above_measured_percent": 0.3}, {"method": "r²SCAN", "program": "ABINIT 10.8.3", "values": {"formation energy": -0.152}, "minus_measured": {"formation energy": 0.056}, "volume_above_measured_percent": 0.6}, {"method": "r²SCAN+D3", "program": "our DFT code", "values": {"formation energy": -0.194}, "minus_measured": {"formation energy": 0.014}, "volume_above_measured_percent": -0.5, "vCPU_hours": 0.17, "longest_run": "Our DFT code, r²SCAN+D3 relaxation (2 atoms, 5,202 k-points, 8 steps): 75 s on 4 vCPUs (Intel Xeon)"}, {"method": "r²SCAN+D4", "program": "our DFT code", "values": {"formation energy": -0.194}, "minus_measured": {"formation energy": 0.014}, "volume_above_measured_percent": -0.2, "vCPU_hours": 0.24, "longest_run": "Our DFT code, r²SCAN+D4 relaxation (2 atoms, 23×23×23 k-mesh, 4 steps): 84 s on 4 vCPUs (Intel Xeon)"}, {"method": "r²SCAN+rVV10", "program": "our DFT code", "values": {"formation energy": -0.207, "cohesive energy": 8.26}, "minus_measured": {"formation energy": 0.001, "cohesive energy": -0.07}, "volume_above_measured_percent": -0.1, "vCPU_hours": 0.2, "longest_run": "Our DFT code, r²SCAN+rVV10 relaxation (2 atoms, 23×23×23 k-mesh, 4 steps): 81 s on 4 vCPUs (Intel Xeon)"}, {"method": "r²SCAN-L", "program": "VASP 6.6.1", "notes": ["In our tests this functional took one or more elements, which it isn't run on, to energies that seem too low by over 0.1 eV per atom. A compound could do the same."], "values": {"formation energy": -0.153}, "minus_measured": {"formation energy": 0.055}, "volume_above_measured_percent": 1.5}, {"method": "SCAN", "program": "VASP 6.6.1", "values": {"formation energy": -0.076}, "minus_measured": {"formation energy": 0.132}, "volume_above_measured_percent": -1.0}, {"method": "r²SCAN+rVV10, corrected for spin–orbit coupling", "program": "our DFT code", "structure_from": "r²SCAN+rVV10", "spin_orbit_shift_from": {"formation energy": "r²SCAN+rVV10+SOC in our DFT code", "cohesive energy": "r²SCAN+rVV10+SOC in our DFT code"}, "values": {"formation energy": -0.184, "cohesive energy": 8.05}, "minus_measured": {"formation energy": 0.024, "cohesive energy": -0.28}, "vCPU_hours": 0.089, "longest_run": "Our DFT code, r²SCAN+rVV10+SOC single point with density of states (2 atoms, 20×20×20 k-mesh): 20 s on 16 vCPUs (Intel Xeon)"}, {"method": "r²SCAN, corrected for spin–orbit coupling", "program": "our DFT code", "structure_from": "r²SCAN", "spin_orbit_shift_from": {"formation energy": "r²SCAN+SOC in our DFT code", "cohesive energy": "r²SCAN+SOC in our DFT code"}, "values": {"formation energy": -0.154, "cohesive energy": 7.76}, "minus_measured": {"formation energy": 0.054, "cohesive energy": -0.57}, "vCPU_hours": 0.12, "longest_run": "Our DFT code, r²SCAN+SOC single point with density of states (2 atoms, 20×20×20 k-mesh): 26 s on 16 vCPUs (Intel Xeon)"}], "hybrid functionals": [{"method": "B3LYP", "program": "our DFT code", "values": {"formation energy": -0.082}, "minus_measured": {"formation energy": 0.126}, "volume_above_measured_percent": 2.1, "vCPU_hours": 3.8, "longest_run": "Our DFT code, B3LYP relaxation (2 atoms, 14×14×14 k-mesh, 5 steps): 7.1 min on 16 vCPUs (Intel Xeon)"}, {"method": "HSE06", "program": "our DFT code", "values": {"formation energy": -0.184}, "minus_measured": {"formation energy": 0.024}, "volume_above_measured_percent": -0.9, "vCPU_hours": 1.9, "longest_run": "Our DFT code, HSE06 relaxation (2 atoms, 14×14×14 k-mesh, 5 steps): 3.0 min on 16 vCPUs (Intel Xeon)"}, {"method": "HSE06", "program": "VASP 6.6.1", "values": {"formation energy": -0.182}, "minus_measured": {"formation energy": 0.026}, "volume_above_measured_percent": -1.2}, {"method": "HSE06+D3", "program": "our DFT code", "values": {"formation energy": -0.217}, "minus_measured": {"formation energy": -0.009}, "volume_above_measured_percent": -3.2, "vCPU_hours": 2.3, "longest_run": "Our DFT code, HSE06+D3 relaxation (2 atoms, 14×14×14 k-mesh, 5 steps): 3.4 min on 16 vCPUs (Intel Xeon)"}, {"method": "HSEsol", "program": "our DFT code", "values": {"formation energy": -0.237}, "minus_measured": {"formation energy": -0.029}, "volume_above_measured_percent": -2.2, "vCPU_hours": 3.0, "longest_run": "Our DFT code, HSEsol single point (2 atoms, 14×14×14 k-mesh): 3.4 min on 16 vCPUs (Intel Xeon)"}, {"method": "PBE0", "program": "our DFT code", "values": {"formation energy": -0.185}, "minus_measured": {"formation energy": 0.023}, "volume_above_measured_percent": -0.9, "vCPU_hours": 4.9, "longest_run": "Our DFT code, PBE0 relaxation (2 atoms, 14×14×14 k-mesh, 5 steps): 8.6 min on 16 vCPUs (Intel Xeon)"}, {"method": "r²SCAN0", "program": "our DFT code", "values": {"formation energy": -0.18}, "minus_measured": {"formation energy": 0.028}, "volume_above_measured_percent": -1.4, "vCPU_hours": 8.8, "longest_run": "Our DFT code, r²SCAN0 relaxation (2 atoms, 14×14×14 k-mesh, 5 steps): 12 min on 16 vCPUs (Intel Xeon)"}, {"method": "r²SCANh", "program": "our DFT code", "values": {"formation energy": -0.177}, "minus_measured": {"formation energy": 0.031}, "volume_above_measured_percent": -0.4, "vCPU_hours": 1.8, "longest_run": "Our DFT code, r²SCANh relaxation (2 atoms, 14×14×14 k-mesh, 5 steps): 2.3 min on 16 vCPUs (Intel Xeon)"}, {"method": "HSE06, corrected for spin–orbit coupling", "program": "our DFT code", "structure_from": "HSE06", "spin_orbit_shift_from": {"formation energy": "r²SCAN+SOC in our DFT code"}, "values": {"formation energy": -0.161}, "minus_measured": {"formation energy": 0.047}, "vCPU_hours": 0.036, "longest_run": "Our DFT code, r²SCAN+SOC single point with density of states (2 atoms, 20×20×20 k-mesh): 8 s on 16 vCPUs (Intel Xeon)"}], "the RPA": [{"method": "RPA", "program": "VASP 6.6.1", "structure_from": "r²SCAN", "uncertainty_of_the_calculation": {"formation energy": 0.03, "cohesive energy": 0.07}, "notes": ["The RPA's orbitals, r²SCAN's and not PBEsol's, were chosen here partly because they matched measured energies and volumes slightly better, in tests that may have included this crystal."], "values": {"formation energy": -0.23, "cohesive energy": 7.99}, "minus_measured": {"formation energy": -0.02, "cohesive energy": -0.34}}]}, "without_a_value": [{"methods": ["AM05 in VASP"], "why": "It ran, and gave no value of this that we count. Its report says: Elemental C couldn't be calculated in AM05, so there is no formation energy."}, {"methods": ["PBE+U in our DFT code"], "why": "Our set-up doesn't run it: PBE+U's Hubbard U and elements' energies were fitted to oxides, and don't hold in an alloy."}, {"methods": ["AFQMC on cohesion, on r²SCAN in our DFT code"], "why": "Our set-up doesn't run it: As it's set up here, AFQMC walks closed shells at one k-point, so it takes only an insulator without moments, and this crystal isn't one."}, {"methods": ["diffusion Monte Carlo on cohesion, on r²SCAN in our DFT code"], "why": "Our set-up doesn't run it: As it's set up here, diffusion Monte Carlo takes only an insulator without moments, and this crystal isn't one."}]}